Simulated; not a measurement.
{"formula": "CdO", "space_group": "Fm-3m", "property": "stiffness", "units": {"bulk modulus": "GPa"}, "notes": ["Crystals usually soften as they warm, so a modulus that is measured at room temperature tends to lie below the true one at 0 K.", "The starting structure is a measured one from the Crystallography Open Database, with 2 atoms in the primitive cell.", "A method without structure_from relaxed the crystal itself. Its time sums all of its runs on this crystal, with any search of magnetic orders. A method with structure_from starts from that ground state, whose runs its time leaves out, and so does one with relaxed_again_from, which then relaxes the crystal by its own method. Runs on elements and free atoms, which many crystals share, are mostly left out too. Machines differ, so like runs' times can differ severalfold. K-points are counted before symmetry."], "measured": [{"quantity": "bulk modulus", "value": 150, "conditions": "by high-pressure x-ray diffraction", "source": "quoted by Liu et al., Journal of Applied Physics, 2006"}], "calculated": {"hybrid functionals": [{"method": "B3LYP", "program": "dft", "structure_from": "B3LYP", "calculation": "small strains in a hybrid", "caution": "Some of these results are doubtful; see the notes after them.", "values": {"bulk modulus": 134}, "minus_measured": {"bulk modulus": -16}, "vCPU_hours": 0.35, "longest_run": "B3LYP relaxation in a fixed cell for the elastic constants (2 atoms, 12×12×12 k-mesh, 1 step): 34 s on 16 vCPUs (AMD EPYC)", "notes_on_the_results": {"notes": ["The DFT code strained the relaxed crystal in B3LYP. Its stresses aren't corrected for its coarse k-mesh, since r²SCAN may not hold this insulator's state."]}}, {"method": "HSE06", "program": "dft", "structure_from": "HSE06", "calculation": "small strains in HSE06", "notes": ["The DFT code strained the relaxed crystal in HSE06. Its stresses aren't corrected for its coarse k-mesh, since r²SCAN may not hold this insulator's state."], "values": {"bulk modulus": 145}, "minus_measured": {"bulk modulus": -5}, "vCPU_hours": 0.42, "longest_run": "HSE06 relaxation in a fixed cell for the elastic constants (2 atoms, 12×12×12 k-mesh, 1 step): 39 s on 16 vCPUs (Intel Xeon)"}, {"method": "HSE06+D3", "program": "dft", "structure_from": "HSE06+D3", "calculation": "small strains in HSE06", "notes": ["The DFT code strained the relaxed crystal in HSE06+D3. Its stresses aren't corrected for its coarse k-mesh, since r²SCAN may not hold this insulator's state."], "values": {"bulk modulus": 156}, "minus_measured": {"bulk modulus": 6}, "vCPU_hours": 0.33, "longest_run": "HSE06+D3 relaxation in a fixed cell for the elastic constants (2 atoms, 7×7×7 k-mesh, 1 step): 50 s on 16 vCPUs (Intel Xeon)"}, {"method": "HSEsol", "program": "dft", "structure_from": "HSEsol", "calculation": "small strains in a hybrid", "caution": "Some of these results are doubtful; see the notes after them.", "values": {"bulk modulus": 160}, "minus_measured": {"bulk modulus": 10}, "vCPU_hours": 0.12, "longest_run": "HSEsol relaxation in a fixed cell for the elastic constants (2 atoms, 7×7×7 k-mesh, 1 step): 15 s on 16 vCPUs (Intel Xeon)", "notes_on_the_results": {"notes": ["The DFT code strained the relaxed crystal in HSEsol. Its stresses aren't corrected for its coarse k-mesh, since r²SCAN's gap is so narrow that a strain may close it."]}}, {"method": "PBE0", "program": "dft", "structure_from": "PBE0", "calculation": "small strains in a hybrid", "notes": ["The DFT code strained the relaxed crystal in PBE0. Its stresses aren't corrected for its coarse k-mesh, since r²SCAN may not hold this insulator's state."], "values": {"bulk modulus": 147}, "minus_measured": {"bulk modulus": -3}, "vCPU_hours": 0.53, "longest_run": "PBE0 relaxation in a fixed cell for the elastic constants (2 atoms, 12×12×12 k-mesh, 1 step): 64 s on 16 vCPUs (AMD EPYC)"}, {"method": "r²SCAN0", "program": "dft", "structure_from": "r²SCAN0", "calculation": "small strains in a hybrid", "caution": "Some of these results are doubtful; see the notes after them.", "values": {"bulk modulus": 160}, "minus_measured": {"bulk modulus": 10}, "vCPU_hours": 0.23, "longest_run": "r²SCAN0 relaxation in a fixed cell for the elastic constants (2 atoms, 7×7×7 k-mesh, 1 step): 34 s on 16 vCPUs (Intel Xeon)", "notes_on_the_results": {"notes": ["The DFT code strained the relaxed crystal in r²SCAN0. Its stresses aren't corrected for its coarse k-mesh, since r²SCAN's gap is so narrow that a strain may close it."]}}, {"method": "r²SCANh", "program": "dft", "structure_from": "r²SCANh", "calculation": "small strains in a hybrid", "caution": "Some of these results are doubtful; see the notes after them.", "values": {"bulk modulus": 154}, "minus_measured": {"bulk modulus": 4}, "vCPU_hours": 0.17, "longest_run": "r²SCANh relaxation in a fixed cell for the elastic constants (2 atoms, 7×7×7 k-mesh, 1 step): 20 s on 16 vCPUs (AMD EPYC)", "notes_on_the_results": {"notes": ["The DFT code strained the relaxed crystal in r²SCANh. Its stresses aren't corrected for its coarse k-mesh, since r²SCAN's gap is so narrow that a strain may close it."]}}]}}